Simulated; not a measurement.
{"formula": "Ag", "space_group": "Fm-3m", "property": "sound and Debye temperature", "units": {"longitudinal speed of sound": "km/s", "transverse speed of sound": "km/s", "Debye temperature": "K"}, "notes": ["The starting structure is a measured one from the Crystallography Open Database, with 1 atom in the primitive cell.", "A method without structure_from relaxed the crystal itself. Its time sums all of its runs on this crystal, with any search of magnetic orders. A method with structure_from starts from that ground state, whose runs its time leaves out, and so does one with relaxed_again_from, which then relaxes the crystal by its own method. Runs on elements and free atoms, which many crystals share, are mostly left out too. Machines differ, so like runs' times can differ severalfold. K-points are counted before symmetry."], "caution": "Some of these results are doubtful; see the notes after them.", "measured": [{"quantity": "longitudinal speed of sound", "value": 3.71, "source": "quoted by Marsh, LASL Shock Hugoniot Data, 1980"}, {"quantity": "transverse speed of sound", "value": 1.66, "source": "quoted by Marsh, LASL Shock Hugoniot Data, 1980"}, {"quantity": "Debye temperature", "value": 227, "conditions": "from the heat capacity", "source": "quoted by Smith and Fickett, Journal of Research of the National Institute of Standards and Technology, 1995"}], "calculated": {"the local density approximation": [{"method": "LDA, from the elastic constants", "program": "our DFT code", "structure_from": "LDA", "calculation": "Christoffel's equation for sound", "values": {"longitudinal speed of sound": 4.13, "transverse speed of sound": 1.85, "Debye temperature": 244}, "minus_measured": {"longitudinal speed of sound": 0.42, "transverse speed of sound": 0.19, "Debye temperature": 17}, "vCPU_hours": 0.032, "longest_run": "Our DFT code, LDA relaxation in a fixed cell for the elastic constants (1 atom, 29×29×29 k-mesh, 1 step): 15 s on 4 vCPUs (AMD EPYC)"}], "GGAs": [{"method": "AM05, from the elastic constants", "program": "VASP 6.6.1", "structure_from": "AM05", "calculation": "Christoffel's equation for sound", "values": {"longitudinal speed of sound": 3.9, "transverse speed of sound": 1.82, "Debye temperature": 235}, "minus_measured": {"longitudinal speed of sound": 0.19, "transverse speed of sound": 0.16, "Debye temperature": 8}}, {"method": "BLYP, from the elastic constants", "program": "our DFT code", "structure_from": "BLYP", "calculation": "Christoffel's equation for sound", "values": {"longitudinal speed of sound": 3.15, "transverse speed of sound": 1.36, "Debye temperature": 169}, "minus_measured": {"longitudinal speed of sound": -0.56, "transverse speed of sound": -0.3, "Debye temperature": -58}, "vCPU_hours": 0.037, "longest_run": "Our DFT code, BLYP relaxation in a fixed cell for the elastic constants (1 atom, 27×27×27 k-mesh, 1 step): 17 s on 4 vCPUs (AMD EPYC)"}, {"method": "PBE, from the elastic constants", "program": "our DFT code", "structure_from": "PBE", "calculation": "Christoffel's equation for sound", "values": {"longitudinal speed of sound": 3.57, "transverse speed of sound": 1.65, "Debye temperature": 209}, "minus_measured": {"longitudinal speed of sound": -0.14, "transverse speed of sound": -0.01, "Debye temperature": -18}, "vCPU_hours": 0.013, "longest_run": "Our DFT code, PBE relaxation in a fixed cell for the elastic constants (1 atom, 28×28×28 k-mesh, 1 step): 6 s on 4 vCPUs (AMD EPYC)"}, {"method": "PBEsol, from the elastic constants", "program": "our DFT code", "structure_from": "PBEsol", "calculation": "Christoffel's equation for sound", "values": {"longitudinal speed of sound": 3.93, "transverse speed of sound": 1.8, "Debye temperature": 233}, "minus_measured": {"longitudinal speed of sound": 0.22, "transverse speed of sound": 0.14, "Debye temperature": 6}, "vCPU_hours": 0.036, "longest_run": "Our DFT code, PBEsol relaxation in a fixed cell for the elastic constants (1 atom, 28×28×28 k-mesh, 1 step): 18 s on 4 vCPUs (AMD EPYC)"}, {"method": "revPBE, from the elastic constants", "program": "our DFT code", "structure_from": "revPBE", "calculation": "Christoffel's equation for sound", "values": {"longitudinal speed of sound": 3.39, "transverse speed of sound": 1.59, "Debye temperature": 199}, "minus_measured": {"longitudinal speed of sound": -0.32, "transverse speed of sound": -0.07, "Debye temperature": -28}, "vCPU_hours": 0.032, "longest_run": "Our DFT code, revPBE relaxation in a fixed cell for the elastic constants (1 atom, 27×27×27 k-mesh, 1 step): 16 s on 4 vCPUs (AMD EPYC)"}, {"method": "RPBE, from the elastic constants", "program": "our DFT code", "structure_from": "RPBE", "calculation": "Christoffel's equation for sound", "values": {"longitudinal speed of sound": 3.32, "transverse speed of sound": 1.57, "Debye temperature": 195}, "minus_measured": {"longitudinal speed of sound": -0.39, "transverse speed of sound": -0.09, "Debye temperature": -32}, "vCPU_hours": 0.033, "longest_run": "Our DFT code, RPBE relaxation in a fixed cell for the elastic constants (1 atom, 27×27×27 k-mesh, 1 step): 16 s on 4 vCPUs (AMD EPYC)"}], "GGAs with dispersion forces": [{"method": "BEEF-vdW, from the elastic constants", "program": "VASP 6.6.1", "structure_from": "BEEF-vdW", "calculation": "Christoffel's equation for sound", "values": {"longitudinal speed of sound": 3.32, "transverse speed of sound": 1.57, "Debye temperature": 196}, "minus_measured": {"longitudinal speed of sound": -0.39, "transverse speed of sound": -0.09, "Debye temperature": -31}}, {"method": "optB86b-vdW, from the elastic constants", "program": "VASP 6.6.1", "structure_from": "optB86b-vdW", "calculation": "Christoffel's equation for sound", "values": {"longitudinal speed of sound": 3.78, "transverse speed of sound": 1.74, "Debye temperature": 222}, "minus_measured": {"longitudinal speed of sound": 0.07, "transverse speed of sound": 0.08, "Debye temperature": -5}}, {"method": "optB88-vdW, from the elastic constants", "program": "VASP 6.6.1", "structure_from": "optB88-vdW", "calculation": "Christoffel's equation for sound", "values": {"longitudinal speed of sound": 3.63, "transverse speed of sound": 1.63, "Debye temperature": 208}, "minus_measured": {"longitudinal speed of sound": -0.08, "transverse speed of sound": -0.03, "Debye temperature": -19}}, {"method": "PBE+D3, from the elastic constants", "program": "our DFT code", "structure_from": "PBE+D3", "calculation": "Christoffel's equation for sound", "values": {"longitudinal speed of sound": 3.87, "transverse speed of sound": 1.82, "Debye temperature": 234}, "minus_measured": {"longitudinal speed of sound": 0.16, "transverse speed of sound": 0.16, "Debye temperature": 7}, "vCPU_hours": 0.016, "longest_run": "Our DFT code, PBE+D3 relaxation in a fixed cell for the elastic constants (1 atom, 28×28×28 k-mesh, 1 step): 7 s on 4 vCPUs (AMD EPYC)"}, {"method": "rev-vdW-DF2, from the elastic constants", "program": "VASP 6.6.1", "structure_from": "rev-vdW-DF2", "calculation": "Christoffel's equation for sound", "values": {"longitudinal speed of sound": 3.73, "transverse speed of sound": 1.71, "Debye temperature": 219}, "minus_measured": {"longitudinal speed of sound": 0.02, "transverse speed of sound": 0.05, "Debye temperature": -8}}, {"method": "revPBE+D3, from the elastic constants", "program": "our DFT code", "structure_from": "revPBE+D3", "calculation": "Christoffel's equation for sound", "values": {"longitudinal speed of sound": 3.96, "transverse speed of sound": 1.91, "Debye temperature": 247}, "minus_measured": {"longitudinal speed of sound": 0.25, "transverse speed of sound": 0.25, "Debye temperature": 20}, "vCPU_hours": 0.041, "longest_run": "Our DFT code, revPBE+D3 relaxation in a fixed cell for the elastic constants (1 atom, 28×28×28 k-mesh, 1 step): 19 s on 4 vCPUs (AMD EPYC)"}, {"method": "rVV10, from the elastic constants", "program": "VASP 6.6.1", "structure_from": "rVV10", "calculation": "Christoffel's equation for sound", "values": {"longitudinal speed of sound": 3.6, "transverse speed of sound": 1.64, "Debye temperature": 206}, "minus_measured": {"longitudinal speed of sound": -0.11, "transverse speed of sound": -0.02, "Debye temperature": -21}}, {"method": "vdW-DF-cx, from the elastic constants", "program": "VASP 6.6.1", "structure_from": "vdW-DF-cx", "calculation": "Christoffel's equation for sound", "values": {"longitudinal speed of sound": 3.9, "transverse speed of sound": 1.8, "Debye temperature": 232}, "minus_measured": {"longitudinal speed of sound": 0.19, "transverse speed of sound": 0.14, "Debye temperature": 5}}, {"method": "vdW-DF2, from the elastic constants", "program": "VASP 6.6.1", "structure_from": "vdW-DF2", "calculation": "Christoffel's equation for sound", "values": {"longitudinal speed of sound": 3.05, "transverse speed of sound": 1.32, "Debye temperature": 161}, "minus_measured": {"longitudinal speed of sound": -0.66, "transverse speed of sound": -0.34, "Debye temperature": -66}}, {"method": "vdW-DF3-opt2, from the elastic constants", "program": "VASP 6.6.1", "structure_from": "vdW-DF3-opt2", "calculation": "Christoffel's equation for sound", "values": {"longitudinal speed of sound": 3.76, "transverse speed of sound": 1.72, "Debye temperature": 221}, "minus_measured": {"longitudinal speed of sound": 0.05, "transverse speed of sound": 0.06, "Debye temperature": -6}}], "meta-GGAs": [{"method": "LAK, from the elastic constants", "program": "VASP 6.6.1", "structure_from": "LAK", "calculation": "Christoffel's equation for sound", "values": {"longitudinal speed of sound": 3.18, "transverse speed of sound": 1.49, "Debye temperature": 183}, "minus_measured": {"longitudinal speed of sound": -0.53, "transverse speed of sound": -0.17, "Debye temperature": -44}}, {"method": "MS2, from the elastic constants", "program": "VASP 6.6.1", "structure_from": "MS2", "calculation": "Christoffel's equation for sound", "values": {"longitudinal speed of sound": 3.94, "transverse speed of sound": 1.83, "Debye temperature": 237}, "minus_measured": {"longitudinal speed of sound": 0.23, "transverse speed of sound": 0.17, "Debye temperature": 10}}, {"method": "OFR2, from the elastic constants", "program": "VASP 6.6.1", "structure_from": "OFR2", "calculation": "Christoffel's equation for sound", "values": {"longitudinal speed of sound": 3.88, "transverse speed of sound": 1.73, "Debye temperature": 224}, "minus_measured": {"longitudinal speed of sound": 0.17, "transverse speed of sound": 0.07, "Debye temperature": -3}}, {"method": "revTPSS, from the elastic constants", "program": "VASP 6.6.1", "structure_from": "revTPSS", "calculation": "Christoffel's equation for sound", "values": {"longitudinal speed of sound": 4.04, "transverse speed of sound": 1.91, "Debye temperature": 246}, "minus_measured": {"longitudinal speed of sound": 0.33, "transverse speed of sound": 0.25, "Debye temperature": 19}}, {"method": "r²SCAN+D3, from the elastic constants", "program": "our DFT code", "structure_from": "r²SCAN+D3", "calculation": "Christoffel's equation for sound", "values": {"longitudinal speed of sound": 3.85, "transverse speed of sound": 1.76, "Debye temperature": 227}, "minus_measured": {"longitudinal speed of sound": 0.14, "transverse speed of sound": 0.1, "Debye temperature": 0}, "vCPU_hours": 0.058, "longest_run": "Our DFT code, r²SCAN+D3 relaxation in a fixed cell for the elastic constants (1 atom, 28×28×28 k-mesh, 1 step): 7 s on 16 vCPUs (AMD EPYC)"}, {"method": "r²SCAN+D4, from the elastic constants", "program": "our DFT code", "structure_from": "r²SCAN+D4", "calculation": "Christoffel's equation for sound", "values": {"longitudinal speed of sound": 3.8, "transverse speed of sound": 1.73, "Debye temperature": 222}, "minus_measured": {"longitudinal speed of sound": 0.09, "transverse speed of sound": 0.07, "Debye temperature": -5}, "vCPU_hours": 0.15, "longest_run": "Our DFT code, r²SCAN+D4 relaxation in a fixed cell for the elastic constants (1 atom, 28×28×28 k-mesh, 1 step): 19 s on 16 vCPUs (Intel Xeon)"}, {"method": "r²SCAN+rVV10, from the elastic constants", "program": "our DFT code", "structure_from": "r²SCAN+rVV10", "calculation": "Christoffel's equation for sound", "values": {"longitudinal speed of sound": 3.84, "transverse speed of sound": 1.75, "Debye temperature": 225}, "minus_measured": {"longitudinal speed of sound": 0.13, "transverse speed of sound": 0.09, "Debye temperature": -2}, "vCPU_hours": 0.053, "longest_run": "Our DFT code, r²SCAN+rVV10 relaxation in a fixed cell for the elastic constants (1 atom, 28×28×28 k-mesh, 1 step): 6 s on 16 vCPUs (AMD EPYC)"}, {"method": "r²SCAN, from the elastic constants", "program": "our DFT code", "structure_from": "r²SCAN", "calculation": "Christoffel's equation for sound", "values": {"longitudinal speed of sound": 3.71, "transverse speed of sound": 1.68, "Debye temperature": 215}, "minus_measured": {"longitudinal speed of sound": 0.0, "transverse speed of sound": 0.02, "Debye temperature": -12}, "vCPU_hours": 0.067, "longest_run": "Our DFT code, r²SCAN relaxation in a fixed cell for the elastic constants (1 atom, 28×28×28 k-mesh, 1 step): 8 s on 16 vCPUs (Intel Xeon)"}, {"method": "r²SCAN, from the elastic constants", "program": "VASP 6.6.1", "structure_from": "r²SCAN", "calculation": "Christoffel's equation for sound", "values": {"longitudinal speed of sound": 3.71, "transverse speed of sound": 1.68, "Debye temperature": 215}, "minus_measured": {"longitudinal speed of sound": 0.0, "transverse speed of sound": 0.02, "Debye temperature": -12}}, {"method": "SCAN, from the elastic constants", "program": "VASP 6.6.1", "structure_from": "SCAN", "calculation": "Christoffel's equation for sound", "values": {"longitudinal speed of sound": 3.79, "transverse speed of sound": 1.72, "Debye temperature": 221}, "minus_measured": {"longitudinal speed of sound": 0.08, "transverse speed of sound": 0.06, "Debye temperature": -6}}], "hybrid functionals": [{"method": "HSE06+D3, from the polycrystal's moduli", "program": "our DFT code", "structure_from": "HSE06+D3", "calculation": "small strains in HSE06", "notes": ["Our DFT code strained the relaxed crystal in HSE06+D3. Its stresses are corrected for a coarse k-mesh by runs of r²SCAN+rVV10."], "caution": "Some of these results are doubtful; see the notes after them.", "values": {"Debye temperature": 246}, "minus_measured": {"Debye temperature": 19}, "vCPU_hours": 1.1, "longest_run": "Our DFT code, HSE06+D3 single point for the elastic constants (1 atom, 16×16×16 k-mesh): 75 s on 16 vCPUs (AMD EPYC)", "notes_on_the_results": {"notes": ["With 4,096 k-points on the coarse mesh in place of 2,744, the bulk and shear moduli are 116 and 39.7 GPa, and single strains' stiffnesses move by up to 11%."]}}, {"method": "HSE06, from the polycrystal's moduli", "program": "our DFT code", "structure_from": "HSE06", "calculation": "small strains in HSE06", "notes": ["Our DFT code strained the relaxed crystal in HSE06. Its stresses are corrected for a coarse k-mesh by runs of r²SCAN."], "caution": "Some of these results are doubtful; see the notes after them.", "values": {"Debye temperature": 207}, "minus_measured": {"Debye temperature": -20}, "vCPU_hours": 1.1, "longest_run": "Our DFT code, HSE06 single point for the elastic constants (1 atom, 15×15×15 k-mesh): 60 s on 16 vCPUs (AMD EPYC)", "notes_on_the_results": {"notes": ["With 3,375 k-points on the coarse mesh in place of 2,197, the bulk and shear moduli are 87.0 and 26.2 GPa, and single strains' stiffnesses move by up to 1%."]}}, {"method": "HSEsol, from the polycrystal's moduli", "program": "our DFT code", "structure_from": "HSEsol", "calculation": "small strains in a hybrid", "notes": ["Our DFT code strained the relaxed crystal in HSEsol. Its stresses are corrected for a coarse k-mesh by runs of r²SCAN."], "caution": "Some of these results are doubtful; see the notes after them.", "values": {"Debye temperature": 229}, "minus_measured": {"Debye temperature": 2}, "vCPU_hours": 1.2, "longest_run": "Our DFT code, HSEsol single point for the elastic constants (1 atom, 16×16×16 k-mesh): 2.2 min on 16 vCPUs (Intel Xeon)", "notes_on_the_results": {"notes": ["With 4,096 k-points on the coarse mesh in place of 2,744, the bulk and shear moduli are 109 and 34.0 GPa, and single strains' stiffnesses move by up to 11%."]}}, {"method": "r²SCANh, from the polycrystal's moduli", "program": "our DFT code", "structure_from": "r²SCANh", "calculation": "small strains in a hybrid", "notes": ["Our DFT code strained the relaxed crystal in r²SCANh. Its stresses are corrected for a coarse k-mesh by runs of r²SCAN.", "With unscreened exchange a metal's shear constants may be further off."], "caution": "Some of these results are doubtful; see the notes after them.", "values": {"Debye temperature": 214}, "minus_measured": {"Debye temperature": -13}, "vCPU_hours": 1.3, "longest_run": "Our DFT code, r²SCANh single point for the elastic constants (1 atom, 16×16×16 k-mesh): 74 s on 16 vCPUs (AMD EPYC)", "notes_on_the_results": {"notes": ["With 4,096 k-points on the coarse mesh in place of 2,744, the bulk and shear moduli are 100 and 30.0 GPa, and single strains' stiffnesses move by up to 15%."]}}]}, "without_a_value": [{"methods": ["small strains in a hybrid, on r²SCAN0 in our DFT code"], "why": "It ran, and gave no value of this that we count. Its report says: There are no reliable elastic constants in r²SCAN0. The stiffness against some strain depends too strongly on the k-mesh."}], "notes_on_the_results": {"notes_on_several_methods": [{"methods": ["B3LYP, from the polycrystal's moduli", "HSE06+D3, from the polycrystal's moduli", "HSE06, from the polycrystal's moduli", "HSEsol, from the polycrystal's moduli", "PBE0, from the polycrystal's moduli", "r²SCANh, from the polycrystal's moduli"], "note": "r²SCAN has next to no gap there, so that correction is rough."}]}}